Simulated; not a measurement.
{"formula": "FeF2", "space_group": "P4_2/mnm", "property": "magnetic order and moments", "units": {"spin moment of Fe": "μB"}, "notes": ["A real order can be non-collinear, or repeat over a longer distance than any of the few arrangements that are calculated.", "An ordered moment that is measured by neutrons includes the orbital part, and in an antiferromagnet is lowered by zero-point fluctuations of the spins, while a calculated one is the spin within a sphere.", "An atom's calculated moment is the spin within a sphere whose radius is about 0.4 of its shortest bond. That isn't what is measured: in an ionic crystal it leaves out part of the ion's spin, a tenth in one test. So no difference from a measured moment is worked out.", "A calculated order is given here only by its sort, so an antiferromagnetic one may have another pattern than the measured one.", "The measured volume is a single paper's, mostly at room temperature, and other papers' can differ from it by 1 or 2%.", "A ground state's magnetic order is among collinear orders.", "A ground state's spin moment of Fe is of the spin within an atomic sphere.", "A hybrid's magnetic order is among a few collinear orders from r²SCAN's search.", "The starting structure is a measured one from the Crystallography Open Database, with 6 atoms in the primitive cell.", "The ground states with a U are in r²SCAN+U (U = 2.5 eV on Fe) and PBE+U (U = 3.5 eV on Fe).", "Each ground state has the lowest of a few collinear magnetic orders, which needn't be the real crystal's.", "A method without structure_from relaxed the crystal itself. Its time sums all of its runs on this crystal, with any search of magnetic orders. A method with structure_from starts from that ground state, whose runs its time leaves out, and so does one with relaxed_again_from, which then relaxes the crystal by its own method. Runs on elements and free atoms, which many crystals share, are mostly left out too. Machines differ, so like runs' times can differ severalfold. K-points are counted before symmetry."], "caution": "Some of these results are doubtful; see the notes after them.", "measured": [{"quantity": "magnetic order", "value": "antiferromagnetic", "conditions": "at low temperature", "source": "quoted by Joshi et al., Scientific Reports, 2020"}, {"quantity": "ordered moment of Fe", "value": 4.05, "conditions": "at a low temperature", "source": "quoted by Chatterji and Hansen, arXiv:1106.1349, 2011"}], "calculated": {"the local density approximation": [{"method": "LDA", "program": "our DFT code", "values": {"magnetic order": "antiferromagnetic", "spin moment of Fe": 3.25}, "volume_above_measured_percent": -10.7, "vCPU_hours": 3.3, "longest_run": "Our DFT code, LDA relaxation (24 atoms, 150 k-points, spin-polarised, 10 steps): 2.2 min on 16 vCPUs (AMD EPYC)"}], "GGAs": [{"method": "AM05", "program": "VASP 6.6.1", "values": {"magnetic order": "antiferromagnetic", "spin moment of Fe": 3.35}, "volume_above_measured_percent": -4.5}, {"method": "BLYP", "program": "our DFT code", "values": {"magnetic order": "antiferromagnetic", "spin moment of Fe": 3.32}, "volume_above_measured_percent": 5.5, "vCPU_hours": 0.32, "longest_run": "Our DFT code, BLYP single point (24 atoms, 54 k-points, spin-polarised, light settings): 88 s on 4 vCPUs (AMD EPYC)"}, {"method": "PBE", "program": "VASP 6.6.1", "values": {"magnetic order": "antiferromagnetic", "spin moment of Fe": 3.32}, "volume_above_measured_percent": 2.8}, {"method": "PBE", "program": "our DFT code", "values": {"magnetic order": "antiferromagnetic", "spin moment of Fe": 3.31}, "volume_above_measured_percent": 2.8, "vCPU_hours": 0.24, "longest_run": "Our DFT code, PBE single point (24 atoms, 54 k-points, spin-polarised, light settings): 38 s on 4 vCPUs (AMD EPYC)"}, {"method": "PBEsol", "program": "our DFT code", "values": {"magnetic order": "antiferromagnetic", "spin moment of Fe": 3.33}, "volume_above_measured_percent": -5.5, "vCPU_hours": 4.7, "longest_run": "Our DFT code, PBEsol relaxation (24 atoms, 144 k-points, spin-polarised, 14 steps): 6.1 min on 16 vCPUs (Intel Xeon)"}, {"method": "PBEsol", "program": "VASP 6.6.1", "values": {"magnetic order": "antiferromagnetic", "spin moment of Fe": 3.34}, "volume_above_measured_percent": -5.4}, {"method": "revPBE", "program": "our DFT code", "values": {"magnetic order": "antiferromagnetic", "spin moment of Fe": 3.35}, "volume_above_measured_percent": 6.9, "vCPU_hours": 0.24, "longest_run": "Our DFT code, revPBE single point (24 atoms, 54 k-points, spin-polarised, light settings): 38 s on 4 vCPUs (AMD EPYC)"}, {"method": "RPBE", "program": "our DFT code", "values": {"magnetic order": "antiferromagnetic", "spin moment of Fe": 3.35}, "volume_above_measured_percent": 8.2, "vCPU_hours": 0.23, "longest_run": "Our DFT code, RPBE single point (24 atoms, 54 k-points, spin-polarised, light settings): 42 s on 4 vCPUs (AMD EPYC)"}], "GGAs with dispersion forces": [{"method": "BEEF-vdW", "program": "VASP 6.6.1", "values": {"magnetic order": "antiferromagnetic", "spin moment of Fe": 3.38}, "volume_above_measured_percent": 6.4}, {"method": "optB86b-vdW", "program": "VASP 6.6.1", "values": {"magnetic order": "antiferromagnetic", "spin moment of Fe": 3.3}, "volume_above_measured_percent": -0.4}, {"method": "optB88-vdW", "program": "VASP 6.6.1", "values": {"magnetic order": "antiferromagnetic", "spin moment of Fe": 3.3}, "volume_above_measured_percent": 0.4}, {"method": "PBE+D3", "program": "our DFT code", "caution": "Some of these results are doubtful; see the notes after them.", "values": {"magnetic order": "antiferromagnetic", "spin moment of Fe": 3.3}, "volume_above_measured_percent": 0.7, "vCPU_hours": 0.33, "longest_run": "Our DFT code, PBE+D3 single point (24 atoms, 54 k-points, spin-polarised, light settings): 66 s on 4 vCPUs (AMD EPYC)"}, {"method": "rev-vdW-DF2", "program": "VASP 6.6.1", "values": {"magnetic order": "antiferromagnetic", "spin moment of Fe": 3.3}, "volume_above_measured_percent": 0.0}, {"method": "revPBE+D3", "program": "our DFT code", "caution": "Some of these results are doubtful; see the notes after them.", "values": {"magnetic order": "antiferromagnetic", "spin moment of Fe": 3.32}, "volume_above_measured_percent": 2.5, "vCPU_hours": 0.22, "longest_run": "Our DFT code, revPBE+D3 single point (24 atoms, 54 k-points, spin-polarised, light settings): 61 s on 4 vCPUs (Intel Xeon)"}, {"method": "rVV10", "program": "VASP 6.6.1", "values": {"magnetic order": "antiferromagnetic", "spin moment of Fe": 3.29}, "volume_above_measured_percent": 1.6}, {"method": "vdW-DF-cx", "program": "VASP 6.6.1", "values": {"magnetic order": "antiferromagnetic", "spin moment of Fe": 3.3}, "volume_above_measured_percent": -1.0}, {"method": "vdW-DF2", "program": "VASP 6.6.1", "values": {"magnetic order": "antiferromagnetic", "spin moment of Fe": 3.32}, "volume_above_measured_percent": 6.5}, {"method": "vdW-DF3-opt2", "program": "VASP 6.6.1", "values": {"magnetic order": "antiferromagnetic", "spin moment of Fe": 3.29}, "volume_above_measured_percent": -0.8}], "meta-GGAs": [{"method": "LAK", "program": "VASP 6.6.1", "values": {"magnetic order": "antiferromagnetic", "spin moment of Fe": 3.44}, "volume_above_measured_percent": 0.8}, {"method": "MS2", "program": "VASP 6.6.1", "values": {"magnetic order": "antiferromagnetic", "spin moment of Fe": 3.34}, "volume_above_measured_percent": -0.5}, {"method": "OFR2", "program": "VASP 6.6.1", "values": {"magnetic order": "antiferromagnetic", "spin moment of Fe": 3.31}, "volume_above_measured_percent": -2.5}, {"method": "revTPSS", "program": "VASP 6.6.1", "values": {"magnetic order": "antiferromagnetic", "spin moment of Fe": 3.33}, "volume_above_measured_percent": 0.2}, {"method": "r²SCAN", "program": "our DFT code", "values": {"magnetic order": "antiferromagnetic", "spin moment of Fe": 3.39}, "volume_above_measured_percent": -1.3, "vCPU_hours": 0.44, "longest_run": "Our DFT code, r²SCAN single point (24 atoms, 32 k-points, spin-polarised, light settings): 72 s on 4 vCPUs (Intel Xeon)"}, {"method": "r²SCAN", "program": "VASP 6.6.1", "values": {"magnetic order": "antiferromagnetic", "spin moment of Fe": 3.4}, "volume_above_measured_percent": -0.6}, {"method": "r²SCAN", "program": "ABINIT 10.8.3", "values": {"magnetic order": "antiferromagnetic", "spin moment of Fe": 3.39}, "volume_above_measured_percent": -1.2}, {"method": "r²SCAN+D3", "program": "our DFT code", "caution": "Some of these results are doubtful; see the notes after them.", "values": {"magnetic order": "antiferromagnetic", "spin moment of Fe": 3.39}, "volume_above_measured_percent": -2.1, "vCPU_hours": 0.4, "longest_run": "Our DFT code, r²SCAN+D3 relaxation (6 atoms, 504 k-points, spin-polarised, 6 steps): 38 s on 16 vCPUs (AMD EPYC)"}, {"method": "r²SCAN+D4", "program": "our DFT code", "values": {"magnetic order": "antiferromagnetic", "spin moment of Fe": 3.39}, "volume_above_measured_percent": -1.9, "vCPU_hours": 0.51, "longest_run": "Our DFT code, r²SCAN+D4 relaxation (6 atoms, 504 k-points, spin-polarised, 6 steps): 62 s on 16 vCPUs (Intel Xeon)"}, {"method": "r²SCAN+rVV10", "program": "our DFT code", "values": {"magnetic order": "antiferromagnetic", "spin moment of Fe": 3.38}, "volume_above_measured_percent": -2.4, "vCPU_hours": 0.41, "longest_run": "Our DFT code, r²SCAN+rVV10 relaxation (6 atoms, 175 k-points, spin-polarised, 6 steps): 33 s on 4 vCPUs (AMD EPYC)"}, {"method": "r²SCAN-L", "program": "VASP 6.6.1", "values": {"magnetic order": "antiferromagnetic", "spin moment of Fe": 3.35}, "volume_above_measured_percent": -0.4}], "functionals with a Hubbard U": [{"method": "PBE+U", "program": "our DFT code", "values": {"magnetic order": "antiferromagnetic", "spin moment of Fe": 3.43}, "volume_above_measured_percent": 5.9, "vCPU_hours": 0.17, "longest_run": "Our DFT code, PBE+U single point with band energies (6 atoms, 504 k-points, bands at 142 k-points, spin-polarised): 22 s on 4 vCPUs (Intel Xeon)"}, {"method": "r²SCAN+U", "program": "our DFT code", "values": {"magnetic order": "antiferromagnetic", "spin moment of Fe": 3.45}, "volume_above_measured_percent": 0.8, "vCPU_hours": 0.26, "longest_run": "Our DFT code, r²SCAN+U relaxation (6 atoms, 175 k-points, spin-polarised, 5 steps): 25 s on 4 vCPUs (Intel Xeon)"}], "hybrid functionals": [{"method": "B3LYP", "program": "our DFT code", "values": {"magnetic order": "antiferromagnetic", "spin moment of Fe": 3.44}, "volume_above_measured_percent": 3.1, "vCPU_hours": 1.5, "longest_run": "Our DFT code, B3LYP relaxation (6 atoms, 64 k-points, spin-polarised, 5 steps): 80 s on 16 vCPUs (AMD EPYC)"}, {"method": "HSE06", "program": "our DFT code", "values": {"magnetic order": "antiferromagnetic", "spin moment of Fe": 3.45}, "volume_above_measured_percent": 1.2, "vCPU_hours": 1.6, "longest_run": "Our DFT code, HSE06 relaxation (6 atoms, 64 k-points, spin-polarised, 6 steps): 89 s on 16 vCPUs (Intel Xeon)"}, {"method": "HSE06+D3", "program": "our DFT code", "caution": "Some of these results are doubtful; see the notes after them.", "values": {"magnetic order": "antiferromagnetic", "spin moment of Fe": 3.44}, "volume_above_measured_percent": -0.8, "vCPU_hours": 1.5, "longest_run": "Our DFT code, HSE06+D3 relaxation (6 atoms, 64 k-points, spin-polarised, 6 steps): 88 s on 16 vCPUs (AMD EPYC)"}, {"method": "HSEsol", "program": "our DFT code", "values": {"magnetic order": "antiferromagnetic", "spin moment of Fe": 3.43}, "volume_above_measured_percent": -2.6, "vCPU_hours": 1.5, "longest_run": "Our DFT code, r²SCAN single point (24 atoms, 32 k-points, spin-polarised, light settings): 72 s on 4 vCPUs (Intel Xeon)"}, {"method": "PBE0", "program": "our DFT code", "values": {"magnetic order": "antiferromagnetic", "spin moment of Fe": 3.45}, "volume_above_measured_percent": 1.1, "vCPU_hours": 1.6, "longest_run": "Our DFT code, PBE0 relaxation (6 atoms, 64 k-points, spin-polarised, 6 steps): 79 s on 16 vCPUs (AMD EPYC)"}, {"method": "r²SCAN0", "program": "our DFT code", "values": {"magnetic order": "antiferromagnetic", "spin moment of Fe": 3.48}, "volume_above_measured_percent": -1.5, "vCPU_hours": 1.5, "longest_run": "Our DFT code, r²SCAN0 relaxation (6 atoms, 64 k-points, spin-polarised, 4 steps): 88 s on 16 vCPUs (Intel Xeon)"}, {"method": "r²SCANh", "program": "our DFT code", "values": {"magnetic order": "antiferromagnetic", "spin moment of Fe": 3.43}, "volume_above_measured_percent": -1.3, "vCPU_hours": 1.3, "longest_run": "Our DFT code, r²SCAN single point (24 atoms, 32 k-points, spin-polarised, light settings): 72 s on 4 vCPUs (Intel Xeon)"}]}, "without_a_value": [{"methods": ["SCAN in VASP"], "why": "Our set-up doesn't run it."}], "notes_on_the_results": {"notes_on_several_methods": [{"methods": ["LDA", "AM05", "PBEsol"], "note": "Its relaxed structure has space group P2_1/c."}, {"methods": ["PBE+D3", "revPBE+D3", "r²SCAN+D3", "HSE06+D3"], "note": "D3's coefficients change steeply with this crystal's size, which may have given it a false cell, energy, modulus or magnetic order."}]}}